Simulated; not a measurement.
{"formula": "HoN", "space_group": "Fm-3m", "property": "cell", "units": {"volume": "Å³ per atom", "a": "Å"}, "notes": ["The measured volume is a single paper's, mostly at room temperature, and other papers' can differ from it by 1 or 2%.", "A calculated cell leaves out zero-point and thermal expansion, unless its method names them.", "The starting structure is a measured one from the Crystallography Open Database, with 2 atoms in the primitive cell.", "Our PAW files hold the 4f electrons of Ho in the core, as those of a trivalent ion, so its 4f moments and levels are left out unless a method treats that shell by name.", "A method without structure_from relaxed the crystal itself. Its time sums all of its runs on this crystal, with any search of magnetic orders. A method with structure_from starts from that ground state, whose runs its time leaves out, and so does one with relaxed_again_from, which then relaxes the crystal by its own method. Runs on elements and free atoms, which many crystals share, are mostly left out too. Machines differ, so like runs' times can differ severalfold. K-points are counted before symmetry."], "measured": [{"quantity": "volume", "value": 14.44, "conditions": "at an unlisted temperature", "source": "Child et al., Physical Review 131, 922, 1963; COD 1537714"}, {"quantity": "a", "value": 4.87, "conditions": "at an unlisted temperature", "source": "Child et al., Physical Review 131, 922, 1963; COD 1537714"}], "calculated": {"the local density approximation": [{"method": "LDA", "program": "our DFT code", "values": {"volume": 13.64, "a": 4.778}, "minus_measured": {"volume": -0.8, "a": -0.092}, "volume_above_measured_percent": -5.6, "vCPU_hours": 0.017, "longest_run": "Our DFT code, LDA relaxation (2 atoms, 20×20×20 k-mesh, 4 steps): 4 s on 4 vCPUs (AMD EPYC)"}], "GGAs": [{"method": "AM05", "program": "VASP 6.6.1", "values": {"volume": 14.0, "a": 4.82}, "minus_measured": {"volume": -0.44, "a": -0.05}, "volume_above_measured_percent": -3.1}, {"method": "BLYP", "program": "our DFT code", "values": {"volume": 14.96, "a": 4.929}, "minus_measured": {"volume": 0.52, "a": 0.059}, "volume_above_measured_percent": 3.6, "vCPU_hours": 0.01, "longest_run": "Our DFT code, BLYP relaxation (2 atoms, 9×9×9 k-mesh, 7 steps): 2 s on 4 vCPUs (AMD EPYC)"}, {"method": "PBE", "program": "VASP 6.6.1", "values": {"volume": 14.49, "a": 4.876}, "minus_measured": {"volume": 0.05, "a": 0.006}, "volume_above_measured_percent": 0.4}, {"method": "PBE", "program": "our DFT code", "values": {"volume": 14.49, "a": 4.876}, "minus_measured": {"volume": 0.05, "a": 0.006}, "volume_above_measured_percent": 0.3, "vCPU_hours": 0.014, "longest_run": "Our DFT code, PBE relaxation (2 atoms, 19×19×19 k-mesh, 4 steps): 4 s on 4 vCPUs (AMD EPYC)"}, {"method": "PBEsol", "program": "our DFT code", "values": {"volume": 13.99, "a": 4.82}, "minus_measured": {"volume": -0.45, "a": -0.05}, "volume_above_measured_percent": -3.1, "vCPU_hours": 0.014, "longest_run": "Our DFT code, PBEsol relaxation (2 atoms, 20×20×20 k-mesh, 4 steps): 3 s on 4 vCPUs (AMD EPYC)"}, {"method": "PBEsol", "program": "VASP 6.6.1", "values": {"volume": 14.01, "a": 4.821}, "minus_measured": {"volume": -0.43, "a": -0.049}, "volume_above_measured_percent": -3.0}, {"method": "revPBE", "program": "our DFT code", "values": {"volume": 14.73, "a": 4.903}, "minus_measured": {"volume": 0.29, "a": 0.033}, "volume_above_measured_percent": 2.0, "vCPU_hours": 0.01, "longest_run": "Our DFT code, revPBE relaxation (2 atoms, 9×9×9 k-mesh, 6 steps): 2 s on 4 vCPUs (AMD EPYC)"}, {"method": "RPBE", "program": "our DFT code", "values": {"volume": 14.82, "a": 4.913}, "minus_measured": {"volume": 0.38, "a": 0.043}, "volume_above_measured_percent": 2.7, "vCPU_hours": 0.01, "longest_run": "Our DFT code, RPBE relaxation (2 atoms, 9×9×9 k-mesh, 6 steps): 2 s on 4 vCPUs (AMD EPYC)"}], "GGAs with dispersion forces": [{"method": "BEEF-vdW", "program": "VASP 6.6.1", "values": {"volume": 14.59, "a": 4.887}, "minus_measured": {"volume": 0.15, "a": 0.017}, "volume_above_measured_percent": 1.1}, {"method": "optB86b-vdW", "program": "VASP 6.6.1", "values": {"volume": 14.24, "a": 4.848}, "minus_measured": {"volume": -0.2, "a": -0.022}, "volume_above_measured_percent": -1.4}, {"method": "optB88-vdW", "program": "VASP 6.6.1", "values": {"volume": 14.42, "a": 4.868}, "minus_measured": {"volume": -0.02, "a": -0.002}, "volume_above_measured_percent": -0.2}, {"method": "PBE+D3", "program": "our DFT code", "values": {"volume": 14.17, "a": 4.839}, "minus_measured": {"volume": -0.27, "a": -0.031}, "volume_above_measured_percent": -1.9, "vCPU_hours": 0.016, "longest_run": "Our DFT code, PBE+D3 relaxation (2 atoms, 15×15×15 k-mesh, 4 steps): 2 s on 4 vCPUs (AMD EPYC)"}, {"method": "rev-vdW-DF2", "program": "VASP 6.6.1", "values": {"volume": 14.25, "a": 4.849}, "minus_measured": {"volume": -0.19, "a": -0.021}, "volume_above_measured_percent": -1.3}, {"method": "revPBE+D3", "program": "our DFT code", "values": {"volume": 14.12, "a": 4.834}, "minus_measured": {"volume": -0.32, "a": -0.036}, "volume_above_measured_percent": -2.2, "vCPU_hours": 0.014, "longest_run": "Our DFT code, revPBE+D3 relaxation (2 atoms, 19×19×19 k-mesh, 4 steps): 4 s on 4 vCPUs (AMD EPYC)"}, {"method": "rVV10", "program": "VASP 6.6.1", "values": {"volume": 14.8, "a": 4.91}, "minus_measured": {"volume": 0.36, "a": 0.04}, "volume_above_measured_percent": 2.5}, {"method": "vdW-DF-cx", "program": "VASP 6.6.1", "values": {"volume": 14.1, "a": 4.832}, "minus_measured": {"volume": -0.34, "a": -0.038}, "volume_above_measured_percent": -2.3}, {"method": "vdW-DF2", "program": "VASP 6.6.1", "values": {"volume": 15.33, "a": 4.968}, "minus_measured": {"volume": 0.89, "a": 0.098}, "volume_above_measured_percent": 6.2}, {"method": "vdW-DF3-opt2", "program": "VASP 6.6.1", "values": {"volume": 14.19, "a": 4.842}, "minus_measured": {"volume": -0.25, "a": -0.028}, "volume_above_measured_percent": -1.7}], "meta-GGAs": [{"method": "LAK", "program": "VASP 6.6.1", "values": {"volume": 14.66, "a": 4.895}, "minus_measured": {"volume": 0.22, "a": 0.025}, "volume_above_measured_percent": 1.5}, {"method": "MS2", "program": "VASP 6.6.1", "values": {"volume": 14.06, "a": 4.827}, "minus_measured": {"volume": -0.38, "a": -0.043}, "volume_above_measured_percent": -2.6}, {"method": "OFR2", "program": "VASP 6.6.1", "values": {"volume": 14.1, "a": 4.832}, "minus_measured": {"volume": -0.34, "a": -0.038}, "volume_above_measured_percent": -2.3}, {"method": "revTPSS", "program": "VASP 6.6.1", "values": {"volume": 14.27, "a": 4.852}, "minus_measured": {"volume": -0.17, "a": -0.018}, "volume_above_measured_percent": -1.1}, {"method": "r²SCAN", "program": "our DFT code", "values": {"volume": 14.26, "a": 4.85}, "minus_measured": {"volume": -0.18, "a": -0.02}, "volume_above_measured_percent": -1.2, "vCPU_hours": 0.011, "longest_run": "Our DFT code, r²SCAN relaxation (2 atoms, 9×9×9 k-mesh, 5 steps): 3 s on 4 vCPUs (Intel Xeon)"}, {"method": "r²SCAN", "program": "VASP 6.6.1", "values": {"volume": 14.32, "a": 4.857}, "minus_measured": {"volume": -0.12, "a": -0.013}, "volume_above_measured_percent": -0.8}, {"method": "r²SCAN+D3", "program": "our DFT code", "values": {"volume": 14.13, "a": 4.835}, "minus_measured": {"volume": -0.31, "a": -0.035}, "volume_above_measured_percent": -2.2, "vCPU_hours": 0.0089, "longest_run": "Our DFT code, r²SCAN+D3 relaxation (2 atoms, 9×9×9 k-mesh, 4 steps): 2 s on 4 vCPUs (AMD EPYC)"}, {"method": "r²SCAN+D4", "program": "our DFT code", "values": {"volume": 14.16, "a": 4.839}, "minus_measured": {"volume": -0.28, "a": -0.031}, "volume_above_measured_percent": -1.9, "vCPU_hours": 0.0078, "longest_run": "Our DFT code, r²SCAN+D4 relaxation (2 atoms, 9×9×9 k-mesh, 4 steps): 2 s on 4 vCPUs (AMD EPYC)"}, {"method": "r²SCAN+rVV10", "program": "our DFT code", "values": {"volume": 14.14, "a": 4.837}, "minus_measured": {"volume": -0.3, "a": -0.033}, "volume_above_measured_percent": -2.0, "vCPU_hours": 0.012, "longest_run": "Our DFT code, r²SCAN+rVV10 relaxation (2 atoms, 9×9×9 k-mesh, 4 steps): 3 s on 4 vCPUs (AMD EPYC)"}, {"method": "SCAN", "program": "VASP 6.6.1", "values": {"volume": 14.15, "a": 4.837}, "minus_measured": {"volume": -0.29, "a": -0.033}, "volume_above_measured_percent": -2.0}], "hybrid functionals": [{"method": "B3LYP", "program": "our DFT code", "values": {"volume": 14.66, "a": 4.895}, "minus_measured": {"volume": 0.22, "a": 0.025}, "volume_above_measured_percent": 1.5, "vCPU_hours": 0.14, "longest_run": "Our DFT code, B3LYP relaxation (2 atoms, 7×7×7 k-mesh, 4 steps): 24 s on 16 vCPUs (AMD EPYC)"}, {"method": "HSE06", "program": "our DFT code", "values": {"volume": 14.25, "a": 4.849}, "minus_measured": {"volume": -0.19, "a": -0.021}, "volume_above_measured_percent": -1.3, "vCPU_hours": 0.096, "longest_run": "Our DFT code, HSE06 relaxation (2 atoms, 7×7×7 k-mesh, 4 steps): 14 s on 16 vCPUs (AMD EPYC)"}, {"method": "HSE06+D3", "program": "our DFT code", "values": {"volume": 13.82, "a": 4.8}, "minus_measured": {"volume": -0.62, "a": -0.07}, "volume_above_measured_percent": -4.3, "vCPU_hours": 0.21, "longest_run": "Our DFT code, HSE06+D3 relaxation (2 atoms, 7×7×7 k-mesh, 5 steps): 38 s on 16 vCPUs (Intel Xeon)"}, {"method": "HSEsol", "program": "our DFT code", "values": {"volume": 13.94, "a": 4.813}, "minus_measured": {"volume": -0.5, "a": -0.057}, "volume_above_measured_percent": -3.5, "vCPU_hours": 0.12, "longest_run": "Our DFT code, HSEsol relaxation (2 atoms, 7×7×7 k-mesh, 5 steps): 21 s on 16 vCPUs (AMD EPYC)"}, {"method": "PBE0", "program": "our DFT code", "values": {"volume": 14.26, "a": 4.85}, "minus_measured": {"volume": -0.18, "a": -0.02}, "volume_above_measured_percent": -1.2, "vCPU_hours": 0.15, "longest_run": "Our DFT code, PBE0 relaxation (2 atoms, 7×7×7 k-mesh, 2 steps): 19 s on 16 vCPUs (Intel Xeon)"}, {"method": "r²SCAN0", "program": "our DFT code", "values": {"volume": 14.17, "a": 4.839}, "minus_measured": {"volume": -0.27, "a": -0.031}, "volume_above_measured_percent": -1.9, "vCPU_hours": 0.12, "longest_run": "Our DFT code, r²SCAN0 relaxation (2 atoms, 7×7×7 k-mesh, 4 steps): 20 s on 16 vCPUs (Intel Xeon)"}, {"method": "r²SCANh", "program": "our DFT code", "values": {"volume": 14.23, "a": 4.846}, "minus_measured": {"volume": -0.21, "a": -0.024}, "volume_above_measured_percent": -1.5, "vCPU_hours": 0.14, "longest_run": "Our DFT code, r²SCANh relaxation (2 atoms, 7×7×7 k-mesh, 4 steps): 21 s on 16 vCPUs (Intel Xeon)"}]}, "without_a_value": [{"methods": ["HSE06 in VASP"], "why": "Our set-up doesn't run it."}, {"methods": ["r²SCAN in ABINIT"], "why": "Our set-up doesn't run it."}, {"methods": ["r²SCAN-L in VASP"], "why": "Our set-up doesn't run it."}]}